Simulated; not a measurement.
{"formula": "TiMn2", "space_group": "P6_3/mmc", "property": "formation and cohesive energy", "units": {"formation energy": "eV per atom", "cohesive energy": "eV per atom"}, "notes": ["A measured enthalpy of formation is usually for about 298 K, and from the elements in their standard states. It includes zero-point motion and the heat that the compound and its elements take up from 0 K, which a calculated formation energy leaves out.", "The measured volume is a single paper's, mostly at room temperature, and other papers' can differ from it by 1 or 2%.", "The starting structure is a measured one from the Crystallography Open Database, with 12 atoms in the primitive cell.", "Each ground state has the lowest of a few collinear magnetic orders, which needn't be the real crystal's.", "A method without structure_from relaxed the crystal itself. Its time sums all of its runs on this crystal, with any search of magnetic orders. A method with structure_from starts from that ground state, whose runs its time leaves out, and so does one with relaxed_again_from, which then relaxes the crystal by its own method. Runs on elements and free atoms, which many crystals share, are mostly left out too. Machines differ, so like runs' times can differ severalfold. K-points are counted before symmetry."], "measured": [{"quantity": "enthalpy of formation", "value": -0.3, "conditions": "give or take 0.023, at 298 K, by drop calorimetry, taken here to be of the form with space group P6_3/mmc", "source": "Chen et al., Acta Materialia, 2003"}, {"quantity": "cohesive energy", "value": 3.89, "conditions": "as an enthalpy, which we made from the first enthalpy of formation above and the elements' measured enthalpies of atomisation at 298 K", "source": "for the elements, Cox et al., CODATA Key Values for Thermodynamics, 1989; McBride et al., NASA Glenn Coefficients for Calculating Thermodynamic Properties of Individual Species, 2002", "remark": "Vibrations, and the free atoms' spin–orbit coupling, usually put such a value below the cohesive energy that is calculated without them, most of all with light or with heavy elements."}], "calculated": {"learned potentials": [{"method": "MACE-MPA-0 (a learned potential that was trained on PBE), at its own relaxed structure and not DFT's", "program": "UPET 0.3.1; MACE 0.3.16; ASE 3.30", "values": {"formation energy": -0.286}, "minus_measured": {"formation energy": 0.014}, "vCPU_hours": 0.53, "longest_run": "The learned potentials MACE-MPA-0, PET-MAD, PET-OMat and PET-OMATPES, relaxation in each (2 atoms): 41 s on 4 vCPUs (AMD EPYC)", "time_is_shared_with": ["PET-OMATPES", "PET-OMat"]}, {"method": "PET-OMat (a learned potential that was trained on PBE), at its own relaxed structure and not DFT's", "program": "UPET 0.3.1; MACE 0.3.16; ASE 3.30", "values": {"formation energy": -0.272}, "minus_measured": {"formation energy": 0.028}, "vCPU_hours": 0.53, "longest_run": "The learned potentials MACE-MPA-0, PET-MAD, PET-OMat and PET-OMATPES, relaxation in each (2 atoms): 41 s on 4 vCPUs (AMD EPYC)", "time_is_shared_with": ["PET-OMATPES", "MACE-MPA-0"]}, {"method": "PET-OMATPES (a learned potential that was trained on r²SCAN), at its own relaxed structure and not DFT's", "program": "UPET 0.3.1; MACE 0.3.16; ASE 3.30", "notes": ["In our tests against r²SCAN, PET-OMATPES's formation energies were typically 0.05 eV too low for each Mn (with a scatter of 0.07)."], "values": {"formation energy": -0.207}, "minus_measured": {"formation energy": 0.093}, "vCPU_hours": 0.53, "longest_run": "The learned potentials MACE-MPA-0, PET-MAD, PET-OMat and PET-OMATPES, relaxation in each (2 atoms): 41 s on 4 vCPUs (AMD EPYC)", "time_is_shared_with": ["PET-OMat", "MACE-MPA-0"]}], "the local density approximation": [{"method": "LDA", "program": "our DFT code", "notes": ["Its PAW files were made for PBE, and in tests two programs' LDA formation energies typically differed by 0.01 eV per atom, and by 0.02 in oxides."], "values": {"formation energy": -0.274}, "minus_measured": {"formation energy": 0.026}, "volume_above_measured_percent": -11.6, "magnetic_order": "none", "vCPU_hours": 1.7, "longest_run": "Our DFT code, LDA single point (24 atoms, 160 k-points, spin-polarised, light settings): 1.7 min on 16 vCPUs (Intel Xeon)"}], "GGAs": [{"method": "AM05", "program": "VASP 6.6.1", "values": {"formation energy": -0.324}, "minus_measured": {"formation energy": -0.024}, "volume_above_measured_percent": -9.2, "magnetic_order": "none", "notes_on_the_results": {"notes": ["Its formation energy is from ω-Ti (space group P6/mmm; AM05 puts this form 16 meV per atom lower than hcp Ti) and fcc Mn (space group Fm-3m, not its usual form)."]}}, {"method": "BLYP", "program": "our DFT code", "values": {"formation energy": -0.261}, "minus_measured": {"formation energy": 0.039}, "volume_above_measured_percent": -2.7, "magnetic_order": "ferromagnetic, undecided", "vCPU_hours": 12, "longest_run": "Our DFT code, BLYP single point (12 atoms, 320 k-points, spin-polarised, light settings): 9.7 min on 16 vCPUs (Intel Xeon)"}, {"method": "PBE", "program": "VASP 6.6.1", "values": {"formation energy": -0.265}, "minus_measured": {"formation energy": 0.035}, "volume_above_measured_percent": -5.6, "magnetic_order": "none, undecided"}, {"method": "PBE", "program": "our DFT code", "values": {"formation energy": -0.263}, "minus_measured": {"formation energy": 0.037}, "volume_above_measured_percent": -5.7, "magnetic_order": "none, undecided", "vCPU_hours": 3.8, "longest_run": "Our DFT code, PBE single point (24 atoms, 192 k-points, spin-polarised, light settings): 3.5 min on 4 vCPUs (Intel Xeon)"}, {"method": "PBEsol", "program": "our DFT code", "values": {"formation energy": -0.271}, "minus_measured": {"formation energy": 0.029}, "volume_above_measured_percent": -9.0, "magnetic_order": "none", "vCPU_hours": 3.7, "longest_run": "Our DFT code, PBEsol relaxation (24 atoms, 128 k-points, spin-polarised, 9 steps): 1.7 min on 16 vCPUs (Intel Xeon)", "notes_on_the_results": {"notes": ["Its formation energy is from ω-Ti (space group P6/mmm; PBEsol puts this form 14 meV per atom lower than hcp Ti) and α-Mn (space group I-43m, taken as ferrimagnetic, unlike the real metal)."]}}, {"method": "PBEsol", "program": "VASP 6.6.1", "values": {"formation energy": -0.273}, "minus_measured": {"formation energy": 0.027}, "volume_above_measured_percent": -9.0, "magnetic_order": "none", "notes_on_the_results": {"notes": ["Its formation energy is from ω-Ti (space group P6/mmm; PBEsol puts this form 14 meV per atom lower than hcp Ti) and α-Mn (space group I-43m, taken as ferrimagnetic, unlike the real metal)."]}}, {"method": "revPBE", "program": "our DFT code", "values": {"formation energy": -0.253}, "minus_measured": {"formation energy": 0.047}, "volume_above_measured_percent": -3.8, "magnetic_order": "ferromagnetic, undecided", "vCPU_hours": 42, "longest_run": "Our DFT code, revPBE relaxation (24 atoms, 128 k-points, spin-polarised, 10 steps): 42 min on 32 vCPUs (Intel Xeon)"}, {"method": "RPBE", "program": "our DFT code", "values": {"formation energy": -0.25}, "minus_measured": {"formation energy": 0.05}, "volume_above_measured_percent": -3.1, "magnetic_order": "ferromagnetic, undecided", "vCPU_hours": 30, "longest_run": "Our DFT code, RPBE relaxation (24 atoms, 128 k-points, spin-polarised, 11 steps): 23 min on 32 vCPUs (AMD EPYC)"}], "GGAs with dispersion forces": [{"method": "BEEF-vdW", "program": "VASP 6.6.1", "values": {"formation energy": -0.249}, "minus_measured": {"formation energy": 0.051}, "volume_above_measured_percent": -4.8, "magnetic_order": "ferromagnetic"}, {"method": "optB86b-vdW", "program": "VASP 6.6.1", "values": {"formation energy": -0.316}, "minus_measured": {"formation energy": -0.016}, "volume_above_measured_percent": -7.8, "magnetic_order": "none", "notes_on_the_results": {"notes": ["Its formation energy is from ω-Ti (space group P6/mmm; optB86b-vdW puts this form 11 meV per atom lower than hcp Ti) and antiferromagnetic γ-Mn (space group I4/mmm, not its usual form)."]}}, {"method": "optB88-vdW", "program": "VASP 6.6.1", "values": {"formation energy": -0.313}, "minus_measured": {"formation energy": -0.013}, "volume_above_measured_percent": -6.6, "magnetic_order": "none", "notes_on_the_results": {"notes": ["Its formation energy is from hcp Ti (space group P6_3/mmc) and antiferromagnetic γ-Mn (space group I4/mmm, not its usual form)."]}}, {"method": "PBE+D3", "program": "our DFT code", "values": {"formation energy": -0.316}, "minus_measured": {"formation energy": -0.016}, "volume_above_measured_percent": -8.3, "magnetic_order": "none", "vCPU_hours": 4.4, "longest_run": "Our DFT code, PBE+D3 single point (24 atoms, 160 k-points, spin-polarised, light settings): 4.3 min on 16 vCPUs (Intel Xeon)", "notes_on_the_results": {"notes": ["Its formation energy is from ω-Ti (space group P6/mmm; PBE+D3 puts this form 15 meV per atom lower than hcp Ti) and antiferromagnetic γ-Mn (space group I4/mmm, not its usual form)."]}}, {"method": "rev-vdW-DF2", "program": "VASP 6.6.1", "values": {"formation energy": -0.319}, "minus_measured": {"formation energy": -0.019}, "volume_above_measured_percent": -7.6, "magnetic_order": "none", "notes_on_the_results": {"notes": ["Its formation energy is from ω-Ti (space group P6/mmm; rev-vdW-DF2 puts this form 11 meV per atom lower than hcp Ti) and antiferromagnetic γ-Mn (space group I4/mmm, not its usual form)."]}}, {"method": "revPBE+D3", "program": "our DFT code", "values": {"formation energy": -0.311}, "minus_measured": {"formation energy": -0.011}, "volume_above_measured_percent": -9.2, "magnetic_order": "none", "vCPU_hours": 4.3, "longest_run": "Our DFT code, revPBE+D3 single point (12 atoms, 245 k-points, spin-polarised, light settings): 3.6 min on 4 vCPUs (Intel Xeon)", "notes_on_the_results": {"notes": ["Its formation energy is from ω-Ti (space group P6/mmm; revPBE+D3 puts this form 19 meV per atom lower than hcp Ti) and antiferromagnetic γ-Mn (space group I4/mmm, not its usual form)."]}}, {"method": "rVV10", "program": "VASP 6.6.1", "values": {"formation energy": -0.302}, "minus_measured": {"formation energy": -0.002}, "volume_above_measured_percent": -4.6, "magnetic_order": "none", "notes_on_the_results": {"notes": ["Its formation energy is from hcp Ti (space group P6_3/mmc) and antiferromagnetic γ-Mn (space group I4/mmm, not its usual form)."]}}, {"method": "vdW-DF-cx", "program": "VASP 6.6.1", "values": {"formation energy": -0.322}, "minus_measured": {"formation energy": -0.022}, "volume_above_measured_percent": -8.7, "magnetic_order": "none", "notes_on_the_results": {"notes": ["Its formation energy is from ω-Ti (space group P6/mmm; vdW-DF-cx puts this form 14 meV per atom lower than hcp Ti) and antiferromagnetic fcc Mn (space group Fm-3m, not its usual form)."]}}, {"method": "vdW-DF2", "program": "VASP 6.6.1", "values": {"formation energy": -0.276}, "minus_measured": {"formation energy": 0.024}, "volume_above_measured_percent": -0.8, "magnetic_order": "ferromagnetic, undecided", "notes_on_the_results": {"notes": ["Its formation energy is from hcp Ti (space group P6_3/mmc) and antiferromagnetic γ-Mn (space group I4/mmm, not its usual form)."]}}, {"method": "vdW-DF3-opt2", "program": "VASP 6.6.1", "values": {"formation energy": -0.322}, "minus_measured": {"formation energy": -0.022}, "volume_above_measured_percent": -7.9, "magnetic_order": "none", "notes_on_the_results": {"notes": ["Its formation energy is from ω-Ti (space group P6/mmm; vdW-DF3-opt2 puts this form 12 meV per atom lower than hcp Ti) and antiferromagnetic fcc Mn (space group Fm-3m, not its usual form)."]}}], "meta-GGAs": [{"method": "LAK", "program": "VASP 6.6.1", "values": {"formation energy": -0.044}, "minus_measured": {"formation energy": 0.256}, "volume_above_measured_percent": 17.0, "magnetic_order": "antiferromagnetic", "notes_on_the_results": {"notes": ["Its formation energy is from ω-Ti (space group P6/mmm, ferrimagnetic in LAK, unlike the real metal; LAK puts this form 16 meV per atom lower than hcp Ti) and antiferromagnetic δ-Mn (space group Im-3m, not its usual form)."]}}, {"method": "MS2", "program": "VASP 6.6.1", "notes": ["In our tests on magnetic metals, MS2's runs in VASP on one structure settled in states up to 0.17 eV per atom apart."], "values": {"formation energy": -0.211}, "minus_measured": {"formation energy": 0.089}, "volume_above_measured_percent": -4.3, "magnetic_order": "ferrimagnetic, undecided", "notes_on_the_results": {"notes": ["Its formation energy is from hcp Ti (space group P6_3/mmc) and antiferromagnetic distorted δ-Mn (space group I4/mmm, not its usual form)."]}}, {"method": "r²SCAN", "program": "our DFT code", "values": {"formation energy": -0.134, "cohesive energy": 3.85}, "minus_measured": {"formation energy": 0.166, "cohesive energy": -0.04}, "volume_above_measured_percent": 6.0, "magnetic_order": "antiferromagnetic", "vCPU_hours": 17, "longest_run": "Our DFT code, r²SCAN single point (24 atoms, 160 k-points, spin-polarised, light settings): 25 min on 16 vCPUs (Intel Xeon)", "notes_on_the_results": {"notes": ["Its formation energy is from ω-Ti (space group P6/mmm, lower in r²SCAN than its usual form) and antiferromagnetic δ-Mn (space group Im-3m, lower in r²SCAN than its usual form)."]}}, {"method": "r²SCAN", "program": "VASP 6.6.1", "values": {"formation energy": -0.131, "cohesive energy": 3.84}, "minus_measured": {"formation energy": 0.169, "cohesive energy": -0.05}, "volume_above_measured_percent": 6.4, "magnetic_order": "antiferromagnetic", "notes_on_the_results": {"notes": ["Its formation energy is from ω-Ti (space group P6/mmm, lower in r²SCAN than its usual form) and antiferromagnetic δ-Mn (space group Im-3m, lower in r²SCAN than its usual form)."]}}, {"method": "r²SCAN+D3", "program": "our DFT code", "values": {"formation energy": -0.145}, "minus_measured": {"formation energy": 0.155}, "volume_above_measured_percent": 3.3, "magnetic_order": "antiferromagnetic", "vCPU_hours": 14, "longest_run": "Our DFT code, r²SCAN+D3 single point (24 atoms, 160 k-points, spin-polarised, light settings): 11 min on 16 vCPUs (Intel Xeon)", "notes_on_the_results": {"notes": ["Its formation energy is from ω-Ti (space group P6/mmm; r²SCAN+D3 puts this form 22 meV per atom lower than hcp Ti) and antiferromagnetic δ-Mn (space group Im-3m, not its usual form)."]}}, {"method": "r²SCAN+D4", "program": "our DFT code", "values": {"formation energy": -0.141}, "minus_measured": {"formation energy": 0.159}, "volume_above_measured_percent": 4.8, "magnetic_order": "antiferromagnetic", "vCPU_hours": 18, "longest_run": "Our DFT code, r²SCAN+D4 single point (24 atoms, 160 k-points, spin-polarised, light settings): 27 min on 16 vCPUs (Intel Xeon)", "notes_on_the_results": {"notes": ["Its formation energy is from ω-Ti (space group P6/mmm; r²SCAN+D4 puts this form 18 meV per atom lower than hcp Ti) and antiferromagnetic δ-Mn (space group Im-3m, not its usual form)."]}}, {"method": "r²SCAN+rVV10", "program": "our DFT code", "values": {"formation energy": -0.148, "cohesive energy": 4.09}, "minus_measured": {"formation energy": 0.152, "cohesive energy": 0.2}, "volume_above_measured_percent": 4.2, "magnetic_order": "antiferromagnetic", "vCPU_hours": 19, "longest_run": "Our DFT code, r²SCAN+rVV10 single point (24 atoms, 160 k-points, spin-polarised, light settings): 28 min on 16 vCPUs (Intel Xeon)", "notes_on_the_results": {"notes": ["Its formation energy is from ω-Ti (space group P6/mmm, lower in r²SCAN+rVV10 than its usual form) and antiferromagnetic δ-Mn (space group Im-3m, lower in r²SCAN+rVV10 than its usual form)."]}}, {"method": "SCAN", "program": "VASP 6.6.1", "values": {"formation energy": -0.148}, "minus_measured": {"formation energy": 0.152}, "volume_above_measured_percent": 2.4, "magnetic_order": "antiferromagnetic", "notes_on_the_results": {"notes": ["Its formation energy is from ω-Ti (space group P6/mmm, ferrimagnetic in SCAN, unlike the real metal; SCAN puts this form 27 meV per atom lower than hcp Ti) and antiferromagnetic δ-Mn (space group Im-3m, not its usual form)."]}}], "hybrid functionals": [{"method": "B3LYP", "program": "our DFT code", "values": {"formation energy": 0.038}, "minus_measured": {"formation energy": 0.338}, "volume_above_measured_percent": 19.3, "magnetic_order": "antiferromagnetic", "vCPU_hours": 72, "longest_run": "Our DFT code, B3LYP relaxation (24 atoms, 54 k-points, spin-polarised, 6 steps): 44 min on 32 vCPUs (AMD EPYC)", "notes_on_the_results": {"notes": ["Its formation energy is from ω-Ti (space group P6/mmm, ferrimagnetic in the lowest state that our search found in B3LYP, unlike the real metal; B3LYP puts this form 15 meV per atom lower than hcp Ti) and antiferromagnetic δ-Mn (space group Im-3m, not its usual form)."]}}, {"method": "HSE06", "program": "our DFT code", "values": {"formation energy": 0.086}, "minus_measured": {"formation energy": 0.386}, "volume_above_measured_percent": 25.1, "magnetic_order": "ferrimagnetic", "vCPU_hours": 128, "longest_run": "Our DFT code, HSE06 relaxation (24 atoms, 54 k-points, spin-polarised, 12 steps): 2.7 h on 32 vCPUs (Intel Xeon)", "notes_on_the_results": {"notes": ["Its relaxed structure has space group Cmcm, to within 0.1 Å.", "Its formation energy is from ω-Ti (space group P6/mmm, ferrimagnetic in the lowest state that our search found in HSE06, unlike the real metal; HSE06 puts this form 38 meV per atom lower than hcp Ti) and antiferromagnetic δ-Mn (space group Im-3m, not its usual form)."]}}, {"method": "HSEsol", "program": "our DFT code", "values": {"formation energy": 0.066}, "minus_measured": {"formation energy": 0.366}, "volume_above_measured_percent": 18.7, "magnetic_order": "antiferromagnetic", "vCPU_hours": 68, "longest_run": "Our DFT code, HSEsol relaxation (24 atoms, 54 k-points, spin-polarised, 9 steps): 56 min on 32 vCPUs (AMD EPYC)", "notes_on_the_results": {"notes": ["Its formation energy is from ω-Ti (space group P6/mmm, ferrimagnetic in the lowest state that our search found in HSEsol, unlike the real metal; HSEsol puts this form 27 meV per atom lower than hcp Ti) and antiferromagnetic δ-Mn (space group Im-3m, not its usual form)."]}}, {"method": "PBE0", "program": "our DFT code", "values": {"formation energy": 0.073}, "minus_measured": {"formation energy": 0.373}, "volume_above_measured_percent": 24.5, "magnetic_order": "ferrimagnetic", "vCPU_hours": 111, "longest_run": "Our DFT code, PBE0 relaxation (24 atoms, 54 k-points, spin-polarised, 12 steps): 1.7 h on 32 vCPUs (AMD EPYC)", "notes_on_the_results": {"notes": ["Its relaxed structure has space group Cmcm, to within 0.1 Å.", "Its formation energy is from ω-Ti (space group P6/mmm, ferrimagnetic in the lowest state that our search found in PBE0, unlike the real metal; PBE0 puts this form 38 meV per atom lower than hcp Ti) and antiferromagnetic δ-Mn (space group Im-3m, not its usual form)."]}}, {"method": "r²SCAN0", "program": "our DFT code", "values": {"formation energy": 0.082}, "minus_measured": {"formation energy": 0.382}, "volume_above_measured_percent": 32.8, "magnetic_order": "antiferromagnetic", "vCPU_hours": 121, "longest_run": "Our DFT code, r²SCAN0 relaxation (24 atoms, 54 k-points, spin-polarised, 10 steps): 95 min on 32 vCPUs (AMD EPYC)", "notes_on_the_results": {"notes": ["Its formation energy is from ω-Ti (space group P6/mmm, ferrimagnetic in the lowest state that our search found in r²SCAN0, unlike the real metal; r²SCAN0 puts this form 99 meV per atom lower than hcp Ti) and antiferromagnetic δ-Mn (space group Im-3m, not its usual form)."]}}, {"method": "r²SCANh", "program": "our DFT code", "values": {"formation energy": 0.012}, "minus_measured": {"formation energy": 0.312}, "volume_above_measured_percent": 16.3, "magnetic_order": "antiferromagnetic", "vCPU_hours": 57, "longest_run": "Our DFT code, r²SCANh relaxation (24 atoms, 54 k-points, spin-polarised, 6 steps): 40 min on 32 vCPUs (AMD EPYC)", "notes_on_the_results": {"notes": ["Its formation energy is from ω-Ti (space group P6/mmm, ferrimagnetic in the lowest state that our search found in r²SCANh, unlike the real metal; r²SCANh puts this form 41 meV per atom lower than hcp Ti) and antiferromagnetic δ-Mn (space group Im-3m, not its usual form)."]}}]}, "without_a_value": [{"methods": ["PBE+U in our DFT code"], "why": "Our set-up doesn't run it: PBE+U's Hubbard U and elements' energies were fitted to oxides, and don't hold in an alloy."}, {"methods": ["revTPSS in VASP", "OFR2 in VASP"], "why": "It gave no result. The electrons did not reach self-consistency."}, {"methods": ["r²SCAN-L in VASP"], "why": "Our set-up doesn't run it."}, {"methods": ["AFQMC on cohesion, on r²SCAN in our DFT code"], "why": "Our set-up doesn't run it: As it's set up here, AFQMC walks closed shells at one k-point, so it takes only an insulator without moments, and this crystal isn't one."}, {"methods": ["diffusion Monte Carlo on cohesion, on r²SCAN in our DFT code"], "why": "Our set-up doesn't run it: As it's set up here, diffusion Monte Carlo takes only an insulator without moments, and this crystal isn't one."}, {"methods": ["the RPA on formation and cohesion, on r²SCAN in our DFT code"], "why": "Our set-up doesn't run it: For the magnetic cell of this crystal, with 24 atoms in 340 Å³, one of the RPA's runs could outlast the 20 hours on 32 vCPUs that a run is given here. The time also goes by a cell's electrons and its symmetry, and is longer for a metal, a magnet or a narrow gap, which take a finer k-mesh here. That goes by its ground state in r²SCAN, and not by the real crystal."}, {"methods": ["BEEF-vdW's ensemble (compare: elements), on r²SCAN in our DFT code"], "why": "It gave no result. It was stopped before it finished."}], "notes_on_the_results": {"notes_on_several_methods": [{"methods": ["BLYP", "PBE", "revPBE", "RPBE", "BEEF-vdW"], "note": "Its formation energy is from hcp Ti (space group P6_3/mmc) and α-Mn (space group I-43m, taken as ferrimagnetic, unlike the real metal)."}, {"methods": ["LAK", "B3LYP", "HSEsol", "r²SCAN0", "r²SCANh"], "note": "Its relaxed structure has space group Cmcm."}]}}